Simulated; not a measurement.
{"formula": "ZnFe2O4", "space_group": "Fd-3m", "property": "formation and cohesive energy", "units": {"formation energy": "eV per atom", "cohesive energy": "eV per atom"}, "notes": ["A measured enthalpy of formation is usually for about 298 K, and from the elements in their standard states. It includes zero-point motion and the heat that the compound and its elements take up from 0 K, which a calculated formation energy leaves out.", "The measured volume is a single paper's, mostly at room temperature, and other papers' can differ from it by 1 or 2%.", "The starting structure is a measured one from the Crystallography Open Database, with 14 atoms in the primitive cell.", "The ground states with a U are in PBE+U (U = 3.5 eV on Fe) and r²SCAN+U (U = 2.5 eV on Fe).", "Each ground state has the lowest of a few collinear magnetic orders, which needn't be the real crystal's.", "A method without structure_from relaxed the crystal itself. Its time sums all of its runs on this crystal, with any search of magnetic orders. A method with structure_from starts from that ground state, whose runs its time leaves out, and so does one with relaxed_again_from, which then relaxes the crystal by its own method. Runs on elements and free atoms, which many crystals share, are mostly left out too. Machines differ, so like runs' times can differ severalfold. K-points are counted before symmetry."], "measured": [{"quantity": "enthalpy of formation", "value": -1.759, "conditions": "at 298 K, taken here to be of the form with space group Fd-3m", "source": "assessed by Robie and Hemingway, U.S. Geological Survey Bulletin 2131, 1995"}, {"quantity": "cohesive energy", "value": 4.66, "conditions": "as an enthalpy, which we made from the first enthalpy of formation above and the elements' measured enthalpies of atomisation at 298 K", "source": "for the elements, Cox et al., CODATA Key Values for Thermodynamics, 1989; McBride et al., NASA Glenn Coefficients for Calculating Thermodynamic Properties of Individual Species, 2002", "remark": "Vibrations, and the free atoms' spin–orbit coupling, usually put such a value below the cohesive energy that is calculated without them, most of all with light or with heavy elements."}], "calculated": {"learned potentials": [{"method": "PET-OMATPES (a learned potential that was trained on r²SCAN), at its own relaxed structure and not DFT's", "program": "UPET 0.3.1; MACE 0.3.16; ASE 3.30", "values": {"formation energy": -1.619}, "minus_measured": {"formation energy": 0.14}, "vCPU_hours": 0.45, "longest_run": "The learned potentials MACE-MPA-0, PET-MAD, PET-OMat and PET-OMATPES, relaxation in each (70 atoms): 77 s on 4 vCPUs (AMD EPYC)"}], "GGAs": [{"method": "PBEsol", "program": "VASP 6.6.1", "notes": ["Its formation energy is from hcp Zn (space group P6_3/mmc), hcp Fe (space group P6_3/mmc, antiferromagnetic in PBEsol, unlike the real metal; PBEsol puts this form 36 meV per atom lower than bcc Fe) and O₂ molecules.", "The ground state's runs didn't search the filling of the open d or f shell, so a state of lower energy, perhaps with a gap, may have been missed."], "values": {"formation energy": -1.342}, "minus_measured": {"formation energy": 0.417}, "volume_above_measured_percent": -12.6, "magnetic_order": "ferromagnetic"}, {"method": "revPBE", "program": "our DFT code", "values": {"formation energy": -1.15}, "minus_measured": {"formation energy": 0.609}, "volume_above_measured_percent": 4.4, "magnetic_order": "antiferromagnetic", "vCPU_hours": 4.8, "longest_run": "Our DFT code, revPBE relaxation (28 atoms, 108 k-points, spin-polarised, 9 steps): 7.2 min on 16 vCPUs (Intel Xeon)"}, {"method": "RPBE", "program": "our DFT code", "values": {"formation energy": -1.153}, "minus_measured": {"formation energy": 0.606}, "volume_above_measured_percent": 5.4, "magnetic_order": "antiferromagnetic", "vCPU_hours": 2.9, "longest_run": "Our DFT code, RPBE single point with band energies (28 atoms, 108 k-points, bands at 66 k-points, spin-polarised): 4.0 min on 16 vCPUs (Intel Xeon)"}], "GGAs with dispersion forces": [{"method": "BEEF-vdW", "program": "VASP 6.6.1", "values": {"formation energy": -1.314}, "minus_measured": {"formation energy": 0.445}, "volume_above_measured_percent": 3.8, "magnetic_order": "antiferromagnetic"}, {"method": "BEEF-vdW, with its ensemble's spread", "program": "VASP 6.6.1", "relaxed_again_from": "r²SCAN+U", "magnetic_order_of_its_ground_state": "antiferromagnetic", "uncertainty_of_the_calculation": {"formation energy": 0.24}, "values": {"formation energy": -1.305}, "minus_measured": {"formation energy": 0.454}}], "meta-GGAs": [{"method": "LAK", "program": "VASP 6.6.1", "values": {"formation energy": -1.805}, "minus_measured": {"formation energy": -0.046}, "volume_above_measured_percent": 2.5, "magnetic_order": "antiferromagnetic"}, {"method": "r²SCAN", "program": "our DFT code", "values": {"formation energy": -1.643, "cohesive energy": 4.81}, "minus_measured": {"formation energy": 0.116, "cohesive energy": 0.15}, "volume_above_measured_percent": -0.6, "magnetic_order": "antiferromagnetic", "vCPU_hours": 2.8, "longest_run": "Our DFT code, r²SCAN single point with band energies (28 atoms, 150 k-points, bands at 64 k-points, spin-polarised): 3.6 min on 16 vCPUs (Intel Xeon)"}, {"method": "r²SCAN", "program": "VASP 6.6.1", "values": {"formation energy": -1.652, "cohesive energy": 4.8}, "minus_measured": {"formation energy": 0.107, "cohesive energy": 0.14}, "volume_above_measured_percent": -0.6, "magnetic_order": "antiferromagnetic"}, {"method": "r²SCAN", "program": "ABINIT 10.8.3", "notes": ["With this program's PAW files, the formation energies of some oxides, nitrides and fluorides lay 0.04 to 0.07 eV per atom from another program's in tests."], "values": {"formation energy": -1.636}, "minus_measured": {"formation energy": 0.123}, "volume_above_measured_percent": -0.4, "magnetic_order": "antiferromagnetic"}, {"method": "r²SCAN+D3", "program": "our DFT code", "values": {"formation energy": -1.653}, "minus_measured": {"formation energy": 0.106}, "volume_above_measured_percent": -1.3, "magnetic_order": "antiferromagnetic", "vCPU_hours": 2.0, "longest_run": "Our DFT code, r²SCAN+D3 relaxation (14 atoms, 5×5×5 k-mesh, spin-polarised, 5 steps): 2.6 min on 4 vCPUs (Intel Xeon)"}, {"method": "r²SCAN+D4", "program": "our DFT code", "values": {"formation energy": -1.69}, "minus_measured": {"formation energy": 0.069}, "volume_above_measured_percent": 1.0, "magnetic_order": "antiferromagnetic", "vCPU_hours": 3.6, "longest_run": "Our DFT code, r²SCAN+D4 relaxation (28 atoms, 36 k-points, spin-polarised, 16 steps): 6.6 min on 16 vCPUs (Intel Xeon)"}, {"method": "r²SCAN+rVV10", "program": "our DFT code", "values": {"formation energy": -1.682, "cohesive energy": 4.96}, "minus_measured": {"formation energy": 0.077, "cohesive energy": 0.3}, "volume_above_measured_percent": -1.5, "magnetic_order": "antiferromagnetic", "vCPU_hours": 2.9, "longest_run": "Our DFT code, r²SCAN+rVV10 relaxation (28 atoms, 36 k-points, spin-polarised, 6 steps): 2.5 min on 16 vCPUs (Intel Xeon)"}], "functionals with a Hubbard U": [{"method": "PBE+U", "program": "our DFT code", "is_fitted_to_such_measurements": true, "notes": ["The reference energies of O₂, F₂, Cl₂ and each metal with a U, and most values of U, were fitted to measured formation enthalpies, which may have included this crystal's."], "values": {"formation energy": -1.656}, "minus_measured": {"formation energy": 0.103}, "volume_above_measured_percent": 3.9, "magnetic_order": "antiferromagnetic", "vCPU_hours": 2.2, "longest_run": "Our DFT code, PBE+U single point (28 atoms, 108 k-points, spin-polarised): 2.9 min on 4 vCPUs (Intel Xeon)"}, {"method": "r²SCAN+U", "program": "our DFT code", "is_fitted_to_such_measurements": true, "notes": ["The reference energies of O₂, F₂, Cl₂ and each metal with a U, and most values of U, were fitted to measured formation enthalpies, which may have included this crystal's."], "values": {"formation energy": -1.705}, "minus_measured": {"formation energy": 0.054}, "volume_above_measured_percent": 0.3, "magnetic_order": "antiferromagnetic", "vCPU_hours": 2.2, "longest_run": "Our DFT code, r²SCAN+U single point (28 atoms, 216 k-points, spin-polarised): 2.3 min on 16 vCPUs (Intel Xeon)"}], "hybrid functionals": [{"method": "B3LYP", "program": "our DFT code", "values": {"formation energy": -1.741}, "minus_measured": {"formation energy": 0.018}, "volume_above_measured_percent": 2.6, "magnetic_order": "antiferromagnetic", "vCPU_hours": 28, "longest_run": "Our DFT code, B3LYP relaxation (28 atoms, 32 k-points, spin-polarised, 5 steps): 22 min on 16 vCPUs (Intel Xeon)"}, {"method": "HSEsol", "program": "our DFT code", "values": {"formation energy": -1.739}, "minus_measured": {"formation energy": 0.02}, "volume_above_measured_percent": -2.7, "magnetic_order": "antiferromagnetic", "vCPU_hours": 30, "longest_run": "Our DFT code, HSEsol relaxation (28 atoms, 32 k-points, spin-polarised, 4 steps): 29 min on 16 vCPUs (Intel Xeon)"}, {"method": "r²SCAN0", "program": "our DFT code", "values": {"formation energy": -1.981}, "minus_measured": {"formation energy": -0.222}, "volume_above_measured_percent": -1.7, "magnetic_order": "ferromagnetic", "vCPU_hours": 10, "longest_run": "Our DFT code, r²SCAN0 relaxation (28 atoms, 32 k-points, spin-polarised, 5 steps): 14 min on 16 vCPUs (Intel Xeon)"}, {"method": "r²SCANh", "program": "our DFT code", "values": {"formation energy": -1.778}, "minus_measured": {"formation energy": -0.019}, "volume_above_measured_percent": -1.0, "magnetic_order": "antiferromagnetic", "vCPU_hours": 25, "longest_run": "Our DFT code, r²SCANh relaxation (28 atoms, 32 k-points, spin-polarised, 4 steps): 24 min on 16 vCPUs (Intel Xeon)"}]}, "without_a_value": [{"methods": ["AM05 in VASP"], "why": "It ran, and gave no value of this that we count. Its report says: Elemental O couldn't be calculated in AM05, so there is no formation energy."}, {"methods": ["SCAN in VASP"], "why": "Our set-up doesn't run it."}, {"methods": ["r²SCAN-L in VASP"], "why": "Our set-up doesn't run it."}, {"methods": ["OFR2 in VASP"], "why": "Our set-up doesn't run it."}, {"methods": ["AFQMC on cohesion"], "why": "Our set-up doesn't run it: As it's set up here, AFQMC walks closed shells at one k-point, so it takes only an insulator without moments, and this crystal isn't one."}, {"methods": ["diffusion Monte Carlo on cohesion"], "why": "Our set-up doesn't run it: As it's set up here, diffusion Monte Carlo takes only an insulator without moments, and this crystal isn't one."}, {"methods": ["the RPA on formation and cohesion"], "why": "Our set-up doesn't run it: For the magnetic cell of this crystal, with 28 atoms in 299 Å³, one of the RPA's runs could outlast the 20 hours on 32 vCPUs that a run is given here. The time also goes by a cell's electrons and its symmetry, and is longer for a metal, a magnet or a narrow gap, which take a finer k-mesh here."}]}